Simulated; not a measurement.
{"formula": "CaH2", "space_group": "Pnma", "property": "formation and cohesive energy", "units": {"formation energy": "eV per atom", "cohesive energy": "eV per atom"}, "notes": ["A measured enthalpy of formation is usually for about 298 K, and from the elements in their standard states. It includes zero-point motion and the heat that the compound and its elements take up from 0 K, which a calculated formation energy leaves out.", "The measured volume is a single paper's, mostly at room temperature, and other papers' can differ from it by 1 or 2%.", "The starting structure is a measured one from the Crystallography Open Database, with 12 atoms in the primitive cell.", "A method without structure_from relaxed the crystal itself. Its time sums all of its runs on this crystal, with any search of magnetic orders. A method with structure_from starts from that ground state, whose runs its time leaves out, and so does one with relaxed_again_from, which then relaxes the crystal by its own method. Runs on elements and free atoms, which many crystals share, are mostly left out too. Machines differ, so like runs' times can differ severalfold. K-points are counted before symmetry."], "measured": [{"quantity": "enthalpy of formation", "value": -0.627, "conditions": "at 298 K, taken here to be of the form with space group Pnma", "source": "quoted by Burkmann et al., ChemPhysChem, 2025"}, {"quantity": "cohesive energy", "value": 2.75, "conditions": "as an enthalpy, which we made from the first enthalpy of formation above and the elements' measured enthalpies of atomisation at 298 K", "source": "for the elements, Cox et al., CODATA Key Values for Thermodynamics, 1989", "remark": "Vibrations, and the free atoms' spin–orbit coupling, usually put such a value below the cohesive energy that is calculated without them, most of all with light or with heavy elements."}], "calculated": {"learned potentials": [{"method": "MACE-MPA-0 (a learned potential that was trained on PBE), at its own relaxed structure and not DFT's", "program": "UPET 0.3.1; MACE 0.3.16; ASE 3.30", "values": {"formation energy": -0.555}, "minus_measured": {"formation energy": 0.072}, "vCPU_hours": 0.23, "longest_run": "The learned potentials MACE-MPA-0, PET-MAD, PET-OMat and PET-OMATPES, relaxation in each (1 atom): 37 s on 4 vCPUs (AMD EPYC)", "time_is_shared_with": ["PET-MAD", "PET-OMATPES", "PET-OMat"]}, {"method": "PET-MAD (a learned potential that was trained on r²SCAN), at its own relaxed structure and not DFT's", "program": "UPET 0.3.1; MACE 0.3.16; ASE 3.30", "values": {"formation energy": -0.675}, "minus_measured": {"formation energy": -0.048}, "vCPU_hours": 0.23, "longest_run": "The learned potentials MACE-MPA-0, PET-MAD, PET-OMat and PET-OMATPES, relaxation in each (1 atom): 37 s on 4 vCPUs (AMD EPYC)", "time_is_shared_with": ["PET-OMATPES", "PET-OMat", "MACE-MPA-0"]}, {"method": "PET-OMat (a learned potential that was trained on PBE), at its own relaxed structure and not DFT's", "program": "UPET 0.3.1; MACE 0.3.16; ASE 3.30", "values": {"formation energy": -0.554}, "minus_measured": {"formation energy": 0.073}, "vCPU_hours": 0.23, "longest_run": "The learned potentials MACE-MPA-0, PET-MAD, PET-OMat and PET-OMATPES, relaxation in each (1 atom): 37 s on 4 vCPUs (AMD EPYC)", "time_is_shared_with": ["PET-MAD", "PET-OMATPES", "MACE-MPA-0"]}, {"method": "PET-OMATPES (a learned potential that was trained on r²SCAN), at its own relaxed structure and not DFT's", "program": "UPET 0.3.1; MACE 0.3.16; ASE 3.30", "values": {"formation energy": -0.663}, "minus_measured": {"formation energy": -0.036}, "vCPU_hours": 0.23, "longest_run": "The learned potentials MACE-MPA-0, PET-MAD, PET-OMat and PET-OMATPES, relaxation in each (1 atom): 37 s on 4 vCPUs (AMD EPYC)", "time_is_shared_with": ["PET-MAD", "PET-OMat", "MACE-MPA-0"]}], "the local density approximation": [{"method": "LDA", "program": "our DFT code", "notes": ["Its PAW files were made for PBE, and in tests two programs' LDA formation energies typically differed by 0.01 eV per atom, and by 0.02 in oxides."], "values": {"formation energy": -0.749}, "minus_measured": {"formation energy": -0.122}, "volume_above_measured_percent": -10.6, "vCPU_hours": 0.049, "longest_run": "Our DFT code, LDA single point with band energies (12 atoms, 72 k-points, bands at 106 k-points): 9 s on 4 vCPUs (Intel Xeon)"}], "GGAs": [{"method": "AM05", "program": "VASP 6.6.1", "notes": ["H₂ and N₂ may have been run in smaller boxes in this functional, which moves their energies by about 4 and 3 meV per atom."], "values": {"formation energy": -0.544}, "minus_measured": {"formation energy": 0.083}, "volume_above_measured_percent": -5.8}, {"method": "BLYP", "program": "our DFT code", "values": {"formation energy": -0.614}, "minus_measured": {"formation energy": 0.013}, "volume_above_measured_percent": -0.3, "vCPU_hours": 0.05, "longest_run": "Our DFT code, BLYP single point with band energies (12 atoms, 60 k-points, bands at 103 k-points): 9 s on 4 vCPUs (Intel Xeon)"}, {"method": "PBE", "program": "VASP 6.6.1", "values": {"formation energy": -0.566}, "minus_measured": {"formation energy": 0.061}, "volume_above_measured_percent": -3.3}, {"method": "PBE", "program": "our DFT code", "values": {"formation energy": -0.564}, "minus_measured": {"formation energy": 0.063}, "volume_above_measured_percent": -3.0, "vCPU_hours": 0.053, "longest_run": "Our DFT code, PBE single point (12 atoms, 280 k-points): 9 s on 4 vCPUs (Intel Xeon)"}, {"method": "PBEsol", "program": "our DFT code", "values": {"formation energy": -0.628}, "minus_measured": {"formation energy": -0.001}, "volume_above_measured_percent": -6.9, "vCPU_hours": 0.041, "longest_run": "Our DFT code, PBEsol single point (12 atoms, 60 k-points, spin-polarised): 7 s on 4 vCPUs (Intel Xeon)"}, {"method": "PBEsol", "program": "VASP 6.6.1", "values": {"formation energy": -0.631}, "minus_measured": {"formation energy": -0.004}, "volume_above_measured_percent": -7.2}, {"method": "revPBE", "program": "our DFT code", "values": {"formation energy": -0.483}, "minus_measured": {"formation energy": 0.144}, "volume_above_measured_percent": 0.3, "vCPU_hours": 0.054, "longest_run": "Our DFT code, revPBE single point with band energies (12 atoms, 60 k-points, bands at 104 k-points): 10 s on 4 vCPUs (Intel Xeon)"}, {"method": "RPBE", "program": "our DFT code", "values": {"formation energy": -0.476}, "minus_measured": {"formation energy": 0.151}, "volume_above_measured_percent": 1.4, "vCPU_hours": 0.059, "longest_run": "Our DFT code, RPBE single point with band energies (12 atoms, 60 k-points, bands at 104 k-points): 11 s on 4 vCPUs (Intel Xeon)"}], "GGAs with dispersion forces": [{"method": "BEEF-vdW", "program": "VASP 6.6.1", "values": {"formation energy": -0.576}, "minus_measured": {"formation energy": 0.051}, "volume_above_measured_percent": -0.2}, {"method": "optB86b-vdW", "program": "VASP 6.6.1", "values": {"formation energy": -0.666}, "minus_measured": {"formation energy": -0.039}, "volume_above_measured_percent": -5.3}, {"method": "optB88-vdW", "program": "VASP 6.6.1", "values": {"formation energy": -0.703}, "minus_measured": {"formation energy": -0.076}, "volume_above_measured_percent": -5.1}, {"method": "PBE+D3", "program": "our DFT code", "values": {"formation energy": -0.647}, "minus_measured": {"formation energy": -0.02}, "volume_above_measured_percent": -7.3, "vCPU_hours": 0.046, "longest_run": "Our DFT code, PBE+D3 single point (12 atoms, 60 k-points, spin-polarised): 8 s on 4 vCPUs (Intel Xeon)"}, {"method": "rev-vdW-DF2", "program": "VASP 6.6.1", "values": {"formation energy": -0.653}, "minus_measured": {"formation energy": -0.026}, "volume_above_measured_percent": -5.1}, {"method": "revPBE+D3", "program": "our DFT code", "values": {"formation energy": -0.646}, "minus_measured": {"formation energy": -0.019}, "volume_above_measured_percent": -8.2, "vCPU_hours": 0.056, "longest_run": "Our DFT code, revPBE+D3 single point with band energies (12 atoms, 72 k-points, bands at 112 k-points): 9 s on 4 vCPUs (Intel Xeon)"}, {"method": "rVV10", "program": "VASP 6.6.1", "values": {"formation energy": -0.658}, "minus_measured": {"formation energy": -0.031}, "volume_above_measured_percent": -4.1}, {"method": "vdW-DF-cx", "program": "VASP 6.6.1", "values": {"formation energy": -0.646}, "minus_measured": {"formation energy": -0.019}, "volume_above_measured_percent": -5.6}, {"method": "vdW-DF2", "program": "VASP 6.6.1", "values": {"formation energy": -0.722}, "minus_measured": {"formation energy": -0.095}, "volume_above_measured_percent": -0.3}, {"method": "vdW-DF3-opt2", "program": "VASP 6.6.1", "values": {"formation energy": -0.674}, "minus_measured": {"formation energy": -0.047}, "volume_above_measured_percent": -5.9}, {"method": "BEEF-vdW, with its ensemble's spread", "program": "VASP 6.6.1", "relaxed_again_from": "r²SCAN", "uncertainty_of_the_calculation": {"formation energy": 0.17}, "values": {"formation energy": -0.576}, "minus_measured": {"formation energy": 0.051}}], "meta-GGAs": [{"method": "LAK", "program": "VASP 6.6.1", "values": {"formation energy": -0.677}, "minus_measured": {"formation energy": -0.05}, "volume_above_measured_percent": -2.4}, {"method": "MS2", "program": "VASP 6.6.1", "values": {"formation energy": -0.69}, "minus_measured": {"formation energy": -0.063}, "volume_above_measured_percent": -3.8}, {"method": "OFR2", "program": "VASP 6.6.1", "notes": ["In our tests this functional took one or more elements, which it isn't run on, to energies that seem too low by over 0.1 eV per atom. A compound could do the same."], "values": {"formation energy": -0.644}, "minus_measured": {"formation energy": -0.017}, "volume_above_measured_percent": -6.1}, {"method": "revTPSS", "program": "VASP 6.6.1", "notes": ["In our tests this functional took one or more elements, which it isn't run on, to energies that seem too low by over 0.1 eV per atom. A compound could do the same."], "values": {"formation energy": -0.683}, "minus_measured": {"formation energy": -0.056}, "volume_above_measured_percent": -4.7}, {"method": "r²SCAN", "program": "our DFT code", "values": {"formation energy": -0.673, "cohesive energy": 2.92}, "minus_measured": {"formation energy": -0.046, "cohesive energy": 0.17}, "volume_above_measured_percent": -3.7, "vCPU_hours": 0.052, "longest_run": "Our DFT code, r²SCAN relaxation (12 atoms, 60 k-points, 5 steps): 10 s on 4 vCPUs (AMD EPYC)"}, {"method": "r²SCAN", "program": "VASP 6.6.1", "values": {"formation energy": -0.676, "cohesive energy": 2.93}, "minus_measured": {"formation energy": -0.049, "cohesive energy": 0.18}, "volume_above_measured_percent": -3.9}, {"method": "r²SCAN", "program": "ABINIT 10.8.3", "values": {"formation energy": -0.673}, "minus_measured": {"formation energy": -0.046}, "volume_above_measured_percent": -3.7}, {"method": "r²SCAN+D3", "program": "our DFT code", "values": {"formation energy": -0.713}, "minus_measured": {"formation energy": -0.086}, "volume_above_measured_percent": -5.8, "vCPU_hours": 0.058, "longest_run": "Our DFT code, r²SCAN+D3 single point with band energies (12 atoms, 60 k-points, bands at 100 k-points): 12 s on 4 vCPUs (Intel Xeon)"}, {"method": "r²SCAN+D4", "program": "our DFT code", "values": {"formation energy": -0.694}, "minus_measured": {"formation energy": -0.067}, "volume_above_measured_percent": -4.7, "vCPU_hours": 0.053, "longest_run": "Our DFT code, r²SCAN+D4 single point with band energies (12 atoms, 60 k-points, bands at 100 k-points): 11 s on 4 vCPUs (Intel Xeon)"}, {"method": "r²SCAN+rVV10", "program": "our DFT code", "values": {"formation energy": -0.697, "cohesive energy": 2.99}, "minus_measured": {"formation energy": -0.07, "cohesive energy": 0.24}, "volume_above_measured_percent": -4.7, "vCPU_hours": 0.071, "longest_run": "Our DFT code, r²SCAN+rVV10 single point (12 atoms, 280 k-points): 10 s on 4 vCPUs (Intel Xeon)"}, {"method": "SCAN", "program": "VASP 6.6.1", "values": {"formation energy": -0.678}, "minus_measured": {"formation energy": -0.051}, "volume_above_measured_percent": -4.5}], "hybrid functionals": [{"method": "B3LYP", "program": "our DFT code", "values": {"formation energy": -0.685}, "minus_measured": {"formation energy": -0.058}, "volume_above_measured_percent": -1.5, "vCPU_hours": 0.24, "longest_run": "Our DFT code, B3LYP relaxation (12 atoms, 45 k-points, 5 steps): 25 s on 16 vCPUs (Intel Xeon)"}, {"method": "HSE06", "program": "our DFT code", "values": {"formation energy": -0.611}, "minus_measured": {"formation energy": 0.016}, "volume_above_measured_percent": -3.3, "vCPU_hours": 0.24, "longest_run": "Our DFT code, HSE06 relaxation (12 atoms, 45 k-points, 4 steps): 23 s on 16 vCPUs (Intel Xeon)"}, {"method": "HSE06", "program": "VASP 6.6.1", "values": {"formation energy": -0.612}, "minus_measured": {"formation energy": 0.015}, "volume_above_measured_percent": -3.4}, {"method": "HSE06+D3", "program": "our DFT code", "values": {"formation energy": -0.703}, "minus_measured": {"formation energy": -0.076}, "volume_above_measured_percent": -8.6, "vCPU_hours": 0.31, "longest_run": "Our DFT code, HSE06+D3 relaxation (12 atoms, 45 k-points, 6 steps): 36 s on 16 vCPUs (Intel Xeon)"}, {"method": "HSEsol", "program": "our DFT code", "values": {"formation energy": -0.667}, "minus_measured": {"formation energy": -0.04}, "volume_above_measured_percent": -6.0, "vCPU_hours": 0.51, "longest_run": "Our DFT code, HSEsol relaxation (12 atoms, 45 k-points, 6 steps): 65 s on 16 vCPUs (Intel Xeon)"}, {"method": "PBE0", "program": "our DFT code", "values": {"formation energy": -0.627}, "minus_measured": {"formation energy": 0.0}, "volume_above_measured_percent": -3.3, "vCPU_hours": 0.24, "longest_run": "Our DFT code, PBE0 relaxation (12 atoms, 45 k-points, 4 steps): 24 s on 16 vCPUs (Intel Xeon)"}, {"method": "r²SCAN0", "program": "our DFT code", "values": {"formation energy": -0.696}, "minus_measured": {"formation energy": -0.069}, "volume_above_measured_percent": -3.7, "vCPU_hours": 0.22, "longest_run": "Our DFT code, r²SCAN0 relaxation (12 atoms, 45 k-points, 3 steps): 17 s on 16 vCPUs (Intel Xeon)"}, {"method": "r²SCANh", "program": "our DFT code", "values": {"formation energy": -0.682}, "minus_measured": {"formation energy": -0.055}, "volume_above_measured_percent": -3.7, "vCPU_hours": 0.17, "longest_run": "Our DFT code, r²SCANh relaxation (12 atoms, 45 k-points, 2 steps): 12 s on 16 vCPUs (AMD EPYC)"}], "the RPA": [{"method": "RPA", "program": "VASP 6.6.1", "structure_from": "r²SCAN", "uncertainty_of_the_calculation": {"formation energy": 0.03, "cohesive energy": 0.05}, "notes": ["The RPA's orbitals, r²SCAN's and not PBEsol's, were chosen here partly because they matched measured energies and volumes slightly better, in tests that may have included this crystal."], "values": {"formation energy": -0.64, "cohesive energy": 2.71}, "minus_measured": {"formation energy": -0.01, "cohesive energy": -0.04}}], "quantum Monte Carlo and coupled clusters": [{"method": "AFQMC", "program": "Our DFT code; VASP 6.6.1", "structure_from": "r²SCAN", "uncertainty_of_the_calculation": {"cohesive energy": 0.07}, "notes": ["Our DFT code calculated the energy by auxiliary-field quantum Monte Carlo (AFQMC) for the structure that r²SCAN relaxed, in a supercell of 24 atoms at one k-point, with a basis made from PBEsol's orbitals. VASP carried it to the infinite crystal by the random-phase approximation (RPA) on Hartree–Fock orbitals."], "values": {"cohesive energy": 2.81}, "minus_measured": {"cohesive energy": 0.06}}, {"method": "diffusion Monte Carlo", "program": "QMCPACK 4.4.0; Quantum ESPRESSO 7.5", "structure_from": "r²SCAN", "uncertainty_of_the_calculation": {"cohesive energy": 0.07}, "values": {"cohesive energy": 2.8}, "minus_measured": {"cohesive energy": 0.05}}]}, "without_a_value": [{"methods": ["r²SCAN-L in VASP"], "why": "Our set-up doesn't run it."}]}